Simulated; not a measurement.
{"formula": "TiCl2", "space_group": "P-3m1", "property": "cell", "units": {"volume": "Å³ per atom", "a": "Å", "c": "Å"}, "notes": ["The measured volume is a single paper's, mostly at room temperature, and other papers' can differ from it by 1 or 2%.", "A calculated cell leaves out zero-point and thermal expansion, unless its method names them.", "The starting structure is a calculated one from the Materials Project, with 3 atoms in the primitive cell.", "The ground states with a U are in r²SCAN+U+rVV10 (U = 1.4 eV on Ti).", "Each ground state has the lowest of a few collinear magnetic orders, which needn't be the real crystal's.", "A method without structure_from relaxed the crystal itself. Its time sums all of its runs on this crystal, with any search of magnetic orders. A method with structure_from starts from that ground state, whose runs its time leaves out, and so does one with relaxed_again_from, which then relaxes the crystal by its own method. Runs on elements and free atoms, which many crystals share, are mostly left out too. Machines differ, so like runs' times can differ severalfold. K-points are counted before symmetry."], "notes_on_several_methods": [{"methods": ["PBE", "optB86b-vdW", "optB88-vdW", "PBE+D3", "revPBE+D3", "rVV10"], "note": "The ground state's runs didn't search the filling of the open d or f shell, so a state of lower energy, perhaps with a gap, may have been missed."}], "caution": "Some of these results are doubtful; see the notes after them.", "measured": [{"quantity": "volume", "value": 21.51, "conditions": "at an unlisted temperature", "source": "Wyckoff, Crystal Structures, volume 1, 1963; COD 9009121"}, {"quantity": "a", "value": 3.561, "conditions": "at an unlisted temperature", "source": "Wyckoff, Crystal Structures, volume 1, 1963; COD 9009121"}, {"quantity": "c", "value": 5.875, "conditions": "at an unlisted temperature", "source": "Wyckoff, Crystal Structures, volume 1, 1963; COD 9009121"}], "calculated": {"learned potentials": [{"method": "MACE-MPA-0 (a learned potential that was trained on PBE), at its own relaxed structure and not DFT's", "program": "UPET 0.3.1; MACE 0.3.16; ASE 3.30", "calculation": "a look by learned potentials", "notes": ["If its parts are held together only weakly, the volume can be far off, since the energy then changes little with the gaps between them and no potential has dispersion."], "values": {"volume": 22.22}, "minus_measured": {"volume": 0.71}, "vCPU_hours": 0.36, "longest_run": "The learned potentials MACE-MPA-0, PET-MAD, PET-OMat and PET-OMATPES, relaxation in each (46 atoms): 47 s on 4 vCPUs (Intel Xeon)", "time_is_shared_with": ["PET-OMATPES"]}, {"method": "PET-OMATPES (a learned potential that was trained on r²SCAN), at its own relaxed structure and not DFT's", "program": "UPET 0.3.1; MACE 0.3.16; ASE 3.30", "calculation": "a look by learned potentials", "notes": ["If its parts are held together only weakly, the volume can be far off, since the energy then changes little with the gaps between them and no potential has dispersion."], "values": {"volume": 22.84}, "minus_measured": {"volume": 1.33}, "vCPU_hours": 0.36, "longest_run": "The learned potentials MACE-MPA-0, PET-MAD, PET-OMat and PET-OMATPES, relaxation in each (46 atoms): 47 s on 4 vCPUs (Intel Xeon)", "time_is_shared_with": ["MACE-MPA-0"]}], "the local density approximation": [{"method": "LDA", "program": "our DFT code", "values": {"volume": 18.06, "a": 3.179, "c": 6.192}, "minus_measured": {"volume": -3.45, "a": -0.382, "c": 0.317}, "volume_above_measured_percent": -16.0, "magnetic_order": "none", "vCPU_hours": 0.12, "longest_run": "Our DFT code, LDA relaxation (3 atoms, 4,356 k-points, 5 steps): 17 s on 4 vCPUs (AMD EPYC)"}], "GGAs": [{"method": "AM05", "program": "VASP 6.6.1", "caution": "Some of these results are doubtful; see the notes after them.", "values": {"volume": 28.65}, "minus_measured": {"volume": 7.14}, "volume_above_measured_percent": 33.2, "magnetic_order": "none"}, {"method": "BLYP", "program": "our DFT code", "caution": "Some of these results are doubtful; see the notes after them.", "values": {"volume": 44.17}, "minus_measured": {"volume": 22.66}, "volume_above_measured_percent": 105.4, "magnetic_order": "antiferromagnetic", "vCPU_hours": 1.7, "longest_run": "Our DFT code, BLYP relaxation (6 atoms, 150 k-points, spin-polarised, cell with vacuum, 10 steps): 65 s on 16 vCPUs (Intel Xeon)"}, {"method": "PBE", "program": "VASP 6.6.1", "values": {"volume": 24.29, "a": 3.443, "c": 7.099}, "minus_measured": {"volume": 2.78, "a": -0.118, "c": 1.224}, "volume_above_measured_percent": 12.9, "magnetic_order": "antiferromagnetic"}, {"method": "PBE", "program": "our DFT code", "values": {"volume": 24.45, "a": 3.443, "c": 7.143}, "minus_measured": {"volume": 2.94, "a": -0.118, "c": 1.268}, "volume_above_measured_percent": 13.7, "magnetic_order": "antiferromagnetic", "vCPU_hours": 3.7, "longest_run": "Our DFT code, PBE relaxation (6 atoms, 252 k-points, spin-polarised, 20 steps): 3.0 min on 16 vCPUs (AMD EPYC)"}, {"method": "PBEsol", "program": "our DFT code", "values": {"volume": 20.26, "a": 3.214, "c": 6.795}, "minus_measured": {"volume": -1.25, "a": -0.347, "c": 0.92}, "volume_above_measured_percent": -5.8, "magnetic_order": "none", "vCPU_hours": 0.17, "longest_run": "Our DFT code, PBEsol relaxation (3 atoms, 864 k-points, 8 steps): 16 s on 4 vCPUs (Intel Xeon)"}, {"method": "PBEsol", "program": "VASP 6.6.1", "values": {"volume": 20.32, "a": 3.213, "c": 6.82}, "minus_measured": {"volume": -1.19, "a": -0.348, "c": 0.945}, "volume_above_measured_percent": -5.5, "magnetic_order": "none"}, {"method": "revPBE", "program": "our DFT code", "caution": "Some of these results are doubtful; see the notes after them.", "values": {"volume": 29.88}, "minus_measured": {"volume": 8.37}, "volume_above_measured_percent": 38.9, "magnetic_order": "antiferromagnetic, undecided", "vCPU_hours": 1.6, "longest_run": "Our DFT code, revPBE relaxation (12 atoms, 120 k-points, spin-polarised, 12 steps): 38 s on 16 vCPUs (Intel Xeon)", "notes_on_the_results": {"notes": ["Its relaxed structure has space group P2/c."]}}, {"method": "RPBE", "program": "our DFT code", "values": {"volume": 27.6}, "minus_measured": {"volume": 6.09}, "volume_above_measured_percent": 28.3, "magnetic_order": "antiferromagnetic, undecided", "vCPU_hours": 1.2, "longest_run": "Our DFT code, RPBE relaxation (12 atoms, 108 k-points, spin-polarised, 21 steps): 31 s on 16 vCPUs (AMD EPYC)", "notes_on_the_results": {"notes": ["Its relaxed structure has space group P2/c."]}}], "GGAs with dispersion forces": [{"method": "BEEF-vdW", "program": "VASP 6.6.1", "values": {"volume": 23.68, "a": 3.632, "c": 6.219}, "minus_measured": {"volume": 2.17, "a": 0.071, "c": 0.344}, "volume_above_measured_percent": 10.1, "magnetic_order": "antiferromagnetic, undecided"}, {"method": "optB86b-vdW", "program": "VASP 6.6.1", "values": {"volume": 19.62, "a": 3.31, "c": 6.203}, "minus_measured": {"volume": -1.89, "a": -0.251, "c": 0.328}, "volume_above_measured_percent": -8.8, "magnetic_order": "antiferromagnetic"}, {"method": "optB88-vdW", "program": "VASP 6.6.1", "values": {"volume": 20.52, "a": 3.42, "c": 6.076}, "minus_measured": {"volume": -0.99, "a": -0.141, "c": 0.201}, "volume_above_measured_percent": -4.6, "magnetic_order": "antiferromagnetic"}, {"method": "PBE+D3", "program": "our DFT code", "values": {"volume": 19.15, "a": 3.258, "c": 6.253}, "minus_measured": {"volume": -2.36, "a": -0.303, "c": 0.378}, "volume_above_measured_percent": -10.9, "magnetic_order": "antiferromagnetic, undecided", "vCPU_hours": 2.6, "longest_run": "Our DFT code, PBE+D3 relaxation (6 atoms, 792 k-points, spin-polarised, 7 steps): 4.1 min on 16 vCPUs (AMD EPYC)"}, {"method": "rev-vdW-DF2", "program": "VASP 6.6.1", "values": {"volume": 19.23, "a": 3.258, "c": 6.276}, "minus_measured": {"volume": -2.28, "a": -0.303, "c": 0.401}, "volume_above_measured_percent": -10.6, "magnetic_order": "none"}, {"method": "revPBE+D3", "program": "our DFT code", "values": {"volume": 19.25, "a": 3.332, "c": 6.008}, "minus_measured": {"volume": -2.26, "a": -0.229, "c": 0.133}, "volume_above_measured_percent": -10.5, "magnetic_order": "antiferromagnetic", "vCPU_hours": 1.4, "longest_run": "Our DFT code, revPBE+D3 single point with band energies (12 atoms, 1,188 k-points, bands at 288 k-points, spin-polarised): 50 s on 16 vCPUs (Intel Xeon)"}, {"method": "rVV10", "program": "VASP 6.6.1", "values": {"volume": 20.96, "a": 3.465, "c": 6.046}, "minus_measured": {"volume": -0.55, "a": -0.096, "c": 0.171}, "volume_above_measured_percent": -2.6, "magnetic_order": "antiferromagnetic"}, {"method": "vdW-DF-cx", "program": "VASP 6.6.1", "values": {"volume": 19.09, "a": 3.228, "c": 6.347}, "minus_measured": {"volume": -2.42, "a": -0.333, "c": 0.472}, "volume_above_measured_percent": -11.2, "magnetic_order": "none"}, {"method": "vdW-DF2", "program": "VASP 6.6.1", "caution": "Some of these results are doubtful; see the notes after them.", "values": {"volume": 23.69, "a": 3.707, "c": 5.973}, "minus_measured": {"volume": 2.18, "a": 0.146, "c": 0.098}, "volume_above_measured_percent": 10.2, "magnetic_order": "antiferromagnetic, undecided"}, {"method": "vdW-DF3-opt2", "program": "VASP 6.6.1", "values": {"volume": 18.98, "a": 3.248, "c": 6.233}, "minus_measured": {"volume": -2.53, "a": -0.313, "c": 0.358}, "volume_above_measured_percent": -11.7, "magnetic_order": "none"}], "meta-GGAs": [{"method": "LAK", "program": "VASP 6.6.1", "caution": "Some of these results are doubtful; see the notes after them.", "values": {"volume": 23.28, "a": 3.726, "c": 5.808}, "minus_measured": {"volume": 1.77, "a": 0.165, "c": -0.067}, "volume_above_measured_percent": 8.2, "magnetic_order": "antiferromagnetic, undecided"}, {"method": "MS2", "program": "VASP 6.6.1", "values": {"volume": 24.37, "a": 3.663, "c": 6.29}, "minus_measured": {"volume": 2.86, "a": 0.102, "c": 0.415}, "volume_above_measured_percent": 13.3, "magnetic_order": "antiferromagnetic, undecided"}, {"method": "r²SCAN", "program": "our DFT code", "values": {"volume": 23.13, "a": 3.612, "c": 6.143}, "minus_measured": {"volume": 1.62, "a": 0.051, "c": 0.268}, "volume_above_measured_percent": 7.6, "magnetic_order": "antiferromagnetic, undecided", "vCPU_hours": 0.45, "longest_run": "Our DFT code, r²SCAN relaxation (3 atoms, 726 k-points, spin-polarised, 12 steps): 24 s on 4 vCPUs (AMD EPYC)"}, {"method": "r²SCAN", "program": "VASP 6.6.1", "values": {"volume": 23.11, "a": 3.614, "c": 6.131}, "minus_measured": {"volume": 1.6, "a": 0.053, "c": 0.256}, "volume_above_measured_percent": 7.5, "magnetic_order": "antiferromagnetic, undecided"}, {"method": "r²SCAN+D3", "program": "our DFT code", "values": {"volume": 21.68, "a": 3.573, "c": 5.881}, "minus_measured": {"volume": 0.17, "a": 0.012, "c": 0.006}, "volume_above_measured_percent": 0.8, "magnetic_order": "antiferromagnetic, undecided", "vCPU_hours": 0.6, "longest_run": "Our DFT code, r²SCAN+D3 relaxation (3 atoms, 726 k-points, spin-polarised, 12 steps): 28 s on 4 vCPUs (Intel Xeon)"}, {"method": "r²SCAN+D4", "program": "our DFT code", "values": {"volume": 22.24, "a": 3.591, "c": 5.972}, "minus_measured": {"volume": 0.73, "a": 0.03, "c": 0.097}, "volume_above_measured_percent": 3.4, "magnetic_order": "antiferromagnetic, undecided", "vCPU_hours": 0.75, "longest_run": "Our DFT code, r²SCAN+D4 relaxation (12 atoms, 200 k-points, spin-polarised, 2 steps): 44 s on 16 vCPUs (Intel Xeon)"}, {"method": "r²SCAN+rVV10", "program": "our DFT code", "values": {"volume": 21.69, "a": 3.571, "c": 5.891}, "minus_measured": {"volume": 0.18, "a": 0.01, "c": 0.016}, "volume_above_measured_percent": 0.8, "magnetic_order": "antiferromagnetic, undecided", "vCPU_hours": 0.68, "longest_run": "Our DFT code, r²SCAN+rVV10 relaxation (3 atoms, 243 k-points, spin-polarised, 8 steps): 19 s on 4 vCPUs (AMD EPYC)"}, {"method": "SCAN", "program": "VASP 6.6.1", "values": {"volume": 22.95, "a": 3.619, "c": 6.069}, "minus_measured": {"volume": 1.44, "a": 0.058, "c": 0.194}, "volume_above_measured_percent": 6.7, "magnetic_order": "antiferromagnetic, undecided"}], "functionals with a Hubbard U": [{"method": "r²SCAN+U+rVV10", "program": "our DFT code", "caution": "Some of these results are doubtful; see the notes after them.", "values": {"volume": 22.95, "a": 3.705, "c": 5.792}, "minus_measured": {"volume": 1.44, "a": 0.144, "c": -0.083}, "volume_above_measured_percent": 6.7, "magnetic_order": "antiferromagnetic, undecided", "vCPU_hours": 0.47, "longest_run": "Our DFT code, r²SCAN+U+rVV10 search for the lowest filling of the orbitals (3 atoms, 75 k-points, spin-polarised, light settings): 27 s on 4 vCPUs (AMD EPYC)"}], "hybrid functionals": [{"method": "B3LYP", "program": "our DFT code", "caution": "Some of these results are doubtful; see the notes after them.", "values": {"volume": 41.64}, "minus_measured": {"volume": 20.13}, "volume_above_measured_percent": 93.6, "magnetic_order": "antiferromagnetic, undecided", "vCPU_hours": 3.8, "longest_run": "Our DFT code, B3LYP relaxation (3 atoms, 144 k-points, spin-polarised, 23 steps): 3.5 min on 16 vCPUs (Intel Xeon)"}, {"method": "HSE06", "program": "our DFT code", "values": {"volume": 26.73, "a": 3.7, "c": 6.765}, "minus_measured": {"volume": 5.22, "a": 0.139, "c": 0.89}, "volume_above_measured_percent": 24.3, "magnetic_order": "antiferromagnetic, undecided", "vCPU_hours": 1.6, "longest_run": "Our DFT code, HSE06 relaxation (6 atoms, 72 k-points, spin-polarised, 9 steps): 63 s on 16 vCPUs (Intel Xeon)"}, {"method": "HSE06+D3", "program": "our DFT code", "caution": "Some of these results are doubtful; see the notes after them.", "values": {"volume": 21.53, "a": 3.615, "c": 5.704}, "minus_measured": {"volume": 0.02, "a": 0.054, "c": -0.171}, "volume_above_measured_percent": 0.1, "magnetic_order": "antiferromagnetic, undecided", "vCPU_hours": 1.9, "longest_run": "Our DFT code, HSE06+D3 single point (12 atoms, 36 k-points, spin-polarised): 87 s on 16 vCPUs (AMD EPYC)"}, {"method": "HSEsol", "program": "our DFT code", "values": {"volume": 23.8, "a": 3.608, "c": 6.331}, "minus_measured": {"volume": 2.29, "a": 0.047, "c": 0.456}, "volume_above_measured_percent": 10.7, "magnetic_order": "antiferromagnetic, undecided", "vCPU_hours": 7.1, "longest_run": "Our DFT code, HSEsol relaxation (3 atoms, 144 k-points, spin-polarised, 9 steps): 11 min on 16 vCPUs (Intel Xeon)"}, {"method": "PBE0", "program": "our DFT code", "values": {"volume": 26.65, "a": 3.701, "c": 6.742}, "minus_measured": {"volume": 5.14, "a": 0.14, "c": 0.867}, "volume_above_measured_percent": 23.9, "magnetic_order": "antiferromagnetic, undecided", "vCPU_hours": 1.7, "longest_run": "Our DFT code, PBE0 relaxation (6 atoms, 72 k-points, spin-polarised, 9 steps): 70 s on 16 vCPUs (AMD EPYC)"}, {"method": "r²SCAN0", "program": "our DFT code", "values": {"volume": 24.28, "a": 3.721, "c": 6.075}, "minus_measured": {"volume": 2.77, "a": 0.16, "c": 0.2}, "volume_above_measured_percent": 12.9, "magnetic_order": "antiferromagnetic, undecided", "vCPU_hours": 2.5, "longest_run": "Our DFT code, r²SCAN0 relaxation (6 atoms, 72 k-points, spin-polarised, 5 steps): 1.9 min on 16 vCPUs (AMD EPYC)"}, {"method": "r²SCANh", "program": "our DFT code", "values": {"volume": 23.77, "a": 3.675, "c": 6.097}, "minus_measured": {"volume": 2.26, "a": 0.114, "c": 0.222}, "volume_above_measured_percent": 10.5, "magnetic_order": "antiferromagnetic, undecided", "vCPU_hours": 1.3, "longest_run": "Our DFT code, r²SCANh single point (6 atoms, 72 k-points, spin-polarised): 51 s on 16 vCPUs (AMD EPYC)"}]}, "without_a_value": [{"methods": ["revTPSS in VASP"], "why": "It gave no result. The electrons settled in another state when the bands were calculated."}, {"methods": ["r²SCAN-L in VASP"], "why": "It gave no result. The electrons did not reach self-consistency."}, {"methods": ["OFR2 in VASP"], "why": "Our set-up doesn't run it."}], "notes_on_the_results": {"notes_on_several_methods": [{"methods": ["AM05", "BLYP", "vdW-DF2", "LAK", "r²SCAN in ABINIT 10.8.3", "r²SCAN+U+rVV10", "B3LYP", "HSE06+D3"], "note": "Its relaxation moved far from the starting structure, so its bonding may differ from the real crystal's."}, {"methods": ["BLYP", "revPBE", "r²SCAN in ABINIT 10.8.3", "B3LYP"], "note": "Its layers, chains or molecules are all but unbound in this functional, so its volume probably depends on where the relaxation stopped."}]}}